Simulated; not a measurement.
{"formula": "AlP", "space_group": "F-43m", "property": "permittivity and refractive index", "units": {}, "notes": ["A static permittivity can change greatly with temperature where a phonon is soft.", "The starting structure is a measured one from the Crystallography Open Database, with 2 atoms in the primitive cell.", "A method without structure_from relaxed the crystal itself. Its time sums all of its runs on this crystal, with any search of magnetic orders. A method with structure_from starts from that ground state, whose runs its time leaves out, and so does one with relaxed_again_from, which then relaxes the crystal by its own method. Runs on elements and free atoms, which many crystals share, are mostly left out too. Machines differ, so like runs' times can differ severalfold. K-points are counted before symmetry."], "caution": "Some of these results are doubtful; see the notes after them.", "measured": [{"quantity": "static permittivity", "value": 9.8, "source": "quoted on the web site cleanroom.byu.edu"}, {"quantity": "electronic permittivity", "value": 7.54, "conditions": "at 300 K", "source": "quoted by Skelton et al., arXiv:2005.00277, 2020"}], "calculated": {"the local density approximation": [{"method": "LDA", "program": "our DFT code", "structure_from": "LDA", "calculation": "the dielectric response", "caution": "Some of these results are doubtful; see the notes after them.", "values": {"static permittivity": 10.5, "electronic permittivity": 8.33}, "minus_measured": {"static permittivity": 0.7, "electronic permittivity": 0.79}, "vCPU_hours": 0.0044, "longest_run": "Our DFT code, LDA DFPT Γ-point phonons, permittivity and Born charges with their ground state (2 atoms, 6×6×6 k-mesh, 6×6×6 k-mesh for the field's response in a reduced basis): 4 s on 4 vCPUs (Intel Xeon)"}], "GGAs": [{"method": "BLYP", "program": "our DFT code", "structure_from": "BLYP", "calculation": "the dielectric response", "caution": "Some of these results are doubtful; see the notes after them.", "values": {"static permittivity": 10.3, "electronic permittivity": 7.88}, "minus_measured": {"static permittivity": 0.5, "electronic permittivity": 0.34}, "vCPU_hours": 0.0067, "longest_run": "Our DFT code, BLYP DFPT Γ-point phonons, permittivity and Born charges with their ground state (2 atoms, 7×7×7 k-mesh, 8×8×8 k-mesh for the field's response in a reduced basis): 6 s on 4 vCPUs (Intel Xeon)"}, {"method": "PBE", "program": "our DFT code", "structure_from": "PBE", "calculation": "the dielectric response", "caution": "Some of these results are doubtful; see the notes after them.", "values": {"static permittivity": 10.4, "electronic permittivity": 8.12}, "minus_measured": {"static permittivity": 0.6, "electronic permittivity": 0.58}, "vCPU_hours": 0.0044, "longest_run": "Our DFT code, PBE DFPT Γ-point phonons, permittivity and Born charges with their ground state (2 atoms, 6×6×6 k-mesh, 6×6×6 k-mesh for the field's response in a reduced basis): 4 s on 4 vCPUs (Intel Xeon)"}, {"method": "PBEsol", "program": "our DFT code", "structure_from": "PBEsol", "calculation": "the dielectric response", "caution": "Some of these results are doubtful; see the notes after them.", "values": {"static permittivity": 10.5, "electronic permittivity": 8.31}, "minus_measured": {"static permittivity": 0.7, "electronic permittivity": 0.77}, "vCPU_hours": 0.0044, "longest_run": "Our DFT code, PBEsol DFPT Γ-point phonons, permittivity and Born charges with their ground state (2 atoms, 6×6×6 k-mesh, 6×6×6 k-mesh for the field's response in a reduced basis): 4 s on 4 vCPUs (Intel Xeon)"}, {"method": "PBEsol, on the structure from r²SCAN", "program": "our DFT code", "structure_from": "r²SCAN", "calculation": "the electrons' response", "values": {"electronic permittivity": 8.31}, "minus_measured": {"electronic permittivity": 0.77}, "vCPU_hours": 0.0056, "longest_run": "Our DFT code, PBEsol DFPT permittivity and Born charges with their ground state (2 atoms, 6×6×6 k-mesh, 6×6×6 k-mesh for the field's response in a reduced basis): 4 s on 4 vCPUs (Intel Xeon)"}, {"method": "revPBE", "program": "our DFT code", "structure_from": "revPBE", "calculation": "the dielectric response", "caution": "Some of these results are doubtful; see the notes after them.", "values": {"static permittivity": 10.3, "electronic permittivity": 8.01}, "minus_measured": {"static permittivity": 0.5, "electronic permittivity": 0.47}, "vCPU_hours": 0.0067, "longest_run": "Our DFT code, revPBE DFPT Γ-point phonons, permittivity and Born charges with their ground state (2 atoms, 6×6×6 k-mesh, 6×6×6 k-mesh for the field's response in a reduced basis): 6 s on 4 vCPUs (Intel Xeon)"}, {"method": "RPBE", "program": "our DFT code", "structure_from": "RPBE", "calculation": "the dielectric response", "caution": "Some of these results are doubtful; see the notes after them.", "values": {"static permittivity": 10.3, "electronic permittivity": 7.97}, "minus_measured": {"static permittivity": 0.5, "electronic permittivity": 0.43}, "vCPU_hours": 0.014, "longest_run": "Our DFT code, RPBE DFPT Γ-point phonons, permittivity and Born charges with their ground state (2 atoms, 6×6×6 k-mesh, 6×6×6 k-mesh for the field's response in a reduced basis): 13 s on 4 vCPUs (Intel Xeon)"}], "GGAs with dispersion forces": [{"method": "PBE+D3", "program": "our DFT code", "structure_from": "PBE+D3", "calculation": "the dielectric response", "caution": "Some of these results are doubtful; see the notes after them.", "values": {"static permittivity": 10.2, "electronic permittivity": 8.08}, "minus_measured": {"static permittivity": 0.4, "electronic permittivity": 0.54}, "vCPU_hours": 0.0033, "longest_run": "Our DFT code, PBE+D3 DFPT Γ-point phonons, permittivity and Born charges with their ground state (2 atoms, 6×6×6 k-mesh, 6×6×6 k-mesh for the field's response in a reduced basis): 3 s on 4 vCPUs (Intel Xeon)"}, {"method": "revPBE+D3", "program": "our DFT code", "structure_from": "revPBE+D3", "calculation": "the dielectric response", "caution": "Some of these results are doubtful; see the notes after them.", "values": {"static permittivity": 9.99, "electronic permittivity": 7.94}, "minus_measured": {"static permittivity": 0.19, "electronic permittivity": 0.4}, "vCPU_hours": 0.0056, "longest_run": "Our DFT code, revPBE+D3 DFPT Γ-point phonons, permittivity and Born charges with their ground state (2 atoms, 6×6×6 k-mesh, 6×6×6 k-mesh for the field's response in a reduced basis): 5 s on 4 vCPUs (Intel Xeon)"}], "meta-GGAs": [{"method": "r²SCAN", "program": "our DFT code", "structure_from": "r²SCAN", "calculation": "the dielectric response", "values": {"static permittivity": 9.49, "electronic permittivity": 7.33}, "minus_measured": {"static permittivity": -0.31, "electronic permittivity": -0.21}, "vCPU_hours": 0.02, "longest_run": "Our DFT code, r²SCAN DFPT Γ-point phonons, permittivity and Born charges with their ground state (2 atoms, 6×6×6 k-mesh, 6×6×6 k-mesh for the field's response in a reduced basis): 18 s on 4 vCPUs (Intel Xeon)"}, {"method": "r²SCAN", "program": "VASP 6.6.1", "structure_from": "r²SCAN", "calculation": "the dielectric response", "notes": ["VASP calculated the response to a field from finite fields, and the vibrations at Γ from displacements in r²SCAN, for the crystal as our DFT code relaxed it."], "values": {"static permittivity": 9.42, "electronic permittivity": 7.26}, "minus_measured": {"static permittivity": -0.38, "electronic permittivity": -0.28}}, {"method": "r²SCAN", "program": "our DFT code", "structure_from": "r²SCAN+rVV10", "calculation": "the dielectric response", "values": {"electronic permittivity": 7.32}, "minus_measured": {"electronic permittivity": -0.22}, "vCPU_hours": 0.02, "longest_run": "Our DFT code, r²SCAN+rVV10 finite-difference Γ-point phonons with their ground state (2 atoms, 6×6×6 k-mesh): 10 s on 4 vCPUs (Intel Xeon)", "time_is_shared_with": ["r²SCAN+rVV10"]}, {"method": "r²SCAN", "program": "our DFT code", "structure_from": "r²SCAN+D4", "calculation": "the dielectric response", "values": {"electronic permittivity": 7.32}, "minus_measured": {"electronic permittivity": -0.22}, "vCPU_hours": 0.014, "longest_run": "Our DFT code, r²SCAN DFPT permittivity and Born charges with their ground state (2 atoms, 6×6×6 k-mesh, 6×6×6 k-mesh for the field's response in a reduced basis): 10 s on 4 vCPUs (Intel Xeon)", "time_is_shared_with": ["r²SCAN+D4"]}, {"method": "r²SCAN with independent particles and r²SCAN's gap", "program": "our DFT code", "structure_from": "r²SCAN", "calculation": "an absorption spectrum", "values": {"electronic permittivity": 7.64}, "minus_measured": {"electronic permittivity": 0.1}, "vCPU_hours": 0.0033, "longest_run": "Our DFT code, r²SCAN single point with independent-particle optics (2 atoms, 7×7×7 k-mesh, 9 empty bands): 2 s on 4 vCPUs (Intel Xeon)"}, {"method": "r²SCAN+D3", "program": "our DFT code", "structure_from": "r²SCAN+D3", "calculation": "the dielectric response", "caution": "Some of these results are doubtful; see the notes after them.", "values": {"static permittivity": 9.43, "electronic permittivity": 7.31}, "minus_measured": {"static permittivity": -0.37, "electronic permittivity": -0.23}, "vCPU_hours": 0.014, "longest_run": "Our DFT code, r²SCAN+D3 DFPT Γ-point phonons, permittivity and Born charges with their ground state (2 atoms, 6×6×6 k-mesh, 6×6×6 k-mesh for the field's response in a reduced basis): 13 s on 4 vCPUs (Intel Xeon)"}, {"method": "r²SCAN+D4", "program": "our DFT code", "structure_from": "r²SCAN+D4", "calculation": "the dielectric response", "values": {"static permittivity": 9.45}, "minus_measured": {"static permittivity": -0.35}, "vCPU_hours": 0.014, "longest_run": "Our DFT code, r²SCAN DFPT permittivity and Born charges with their ground state (2 atoms, 6×6×6 k-mesh, 6×6×6 k-mesh for the field's response in a reduced basis): 10 s on 4 vCPUs (Intel Xeon)", "time_is_shared_with": ["r²SCAN"]}, {"method": "r²SCAN+rVV10", "program": "our DFT code", "structure_from": "r²SCAN+rVV10", "calculation": "the dielectric response", "values": {"static permittivity": 9.47}, "minus_measured": {"static permittivity": -0.33}, "vCPU_hours": 0.02, "longest_run": "Our DFT code, r²SCAN+rVV10 finite-difference Γ-point phonons with their ground state (2 atoms, 6×6×6 k-mesh): 10 s on 4 vCPUs (Intel Xeon)", "time_is_shared_with": ["r²SCAN"]}, {"method": "r²SCAN, on the structure from r²SCAN", "program": "our DFT code", "structure_from": "r²SCAN", "calculation": "the electrons' response", "values": {"electronic permittivity": 7.33}, "minus_measured": {"electronic permittivity": -0.21}, "vCPU_hours": 0.01, "longest_run": "Our DFT code, r²SCAN DFPT permittivity and Born charges with their ground state (2 atoms, 6×6×6 k-mesh, 6×6×6 k-mesh for the field's response in a reduced basis): 8 s on 4 vCPUs (Intel Xeon 6975P-C)"}], "hybrid functionals": [{"method": "B3LYP", "program": "our DFT code", "structure_from": "B3LYP", "calculation": "the dielectric response", "caution": "Some of these results are doubtful; see the notes after them.", "values": {"static permittivity": 9.29, "electronic permittivity": 7.05}, "minus_measured": {"static permittivity": -0.51, "electronic permittivity": -0.49}, "vCPU_hours": 0.37, "longest_run": "Our DFT code, B3LYP DFPT Γ-point phonons with their ground state (2 atoms, 6×6×6 k-mesh): 52 s on 16 vCPUs (Intel Xeon)"}, {"method": "HSE06", "program": "our DFT code", "structure_from": "HSE06", "calculation": "the dielectric response", "values": {"static permittivity": 9.36, "electronic permittivity": 7.22}, "minus_measured": {"static permittivity": -0.44, "electronic permittivity": -0.32}, "vCPU_hours": 0.5, "longest_run": "Our DFT code, HSE06 DFPT permittivity and Born charges with their ground state (2 atoms, 4×4×4 k-mesh, 6×6×6 k-mesh for the field's response in a reduced basis, 3×3×3 k-mesh for the exact exchange in that response): 56 s on 16 vCPUs (Intel Xeon)"}, {"method": "HSE06+D3", "program": "our DFT code", "structure_from": "HSE06+D3", "calculation": "the dielectric response", "values": {"static permittivity": 9.21, "electronic permittivity": 7.2}, "minus_measured": {"static permittivity": -0.59, "electronic permittivity": -0.34}, "vCPU_hours": 0.16, "longest_run": "Our DFT code, HSE06 DFPT permittivity and Born charges with their ground state (2 atoms, 4×4×4 k-mesh, 6×6×6 k-mesh for the field's response in a reduced basis, 4×4×4 k-mesh for the exact exchange in that response): 23 s on 16 vCPUs (Intel Xeon)"}, {"method": "HSE06, on the structure from r²SCAN", "program": "our DFT code", "structure_from": "r²SCAN", "calculation": "the electrons' response", "values": {"electronic permittivity": 7.22}, "minus_measured": {"electronic permittivity": -0.32}, "vCPU_hours": 0.25, "longest_run": "Our DFT code, HSE06 DFPT permittivity and Born charges with their ground state (2 atoms, 4×4×4 k-mesh, 6×6×6 k-mesh for the field's response in a reduced basis, 3×3×3 k-mesh for the exact exchange in that response): 56 s on 16 vCPUs (Intel Xeon)"}, {"method": "HSEsol", "program": "our DFT code", "structure_from": "HSEsol", "calculation": "the dielectric response", "values": {"static permittivity": 9.43, "electronic permittivity": 7.31}, "minus_measured": {"static permittivity": -0.37, "electronic permittivity": -0.23}, "vCPU_hours": 0.13, "longest_run": "Our DFT code, HSEsol DFPT permittivity and Born charges with their ground state (2 atoms, 4×4×4 k-mesh, 6×6×6 k-mesh for the field's response in a reduced basis, 3×3×3 k-mesh for the exact exchange in that response): 14 s on 16 vCPUs (Intel Xeon)"}, {"method": "PBE0", "program": "our DFT code", "structure_from": "PBE0", "calculation": "the dielectric response", "caution": "Some of these results are doubtful; see the notes after them.", "values": {"static permittivity": 9.25, "electronic permittivity": 7.11}, "minus_measured": {"static permittivity": -0.55, "electronic permittivity": -0.43}, "vCPU_hours": 0.13, "longest_run": "Our DFT code, PBE0 DFPT Γ-point phonons with their ground state (2 atoms, 6×6×6 k-mesh): 15 s on 16 vCPUs (Intel Xeon)"}, {"method": "r²SCAN with independent particles and HSE06's gap", "program": "our DFT code", "structure_from": "r²SCAN", "calculation": "an absorption spectrum", "values": {"electronic permittivity": 7.36}, "minus_measured": {"electronic permittivity": -0.18}, "vCPU_hours": 0.034, "longest_run": "Our DFT code, HSE06 single point with band energies (2 atoms, 6×6×6 k-mesh, bands at 2 k-points): 7 s on 16 vCPUs (AMD EPYC)"}, {"method": "r²SCAN0", "program": "our DFT code", "structure_from": "r²SCAN0", "calculation": "the dielectric response", "caution": "Some of these results are doubtful; see the notes after them.", "values": {"static permittivity": 8.94, "electronic permittivity": 6.82}, "minus_measured": {"static permittivity": -0.86, "electronic permittivity": -0.72}, "vCPU_hours": 0.18, "longest_run": "Our DFT code, r²SCAN0 DFPT Γ-point phonons with their ground state (2 atoms, 6×6×6 k-mesh): 14 s on 16 vCPUs (Intel Xeon)"}, {"method": "r²SCANh", "program": "our DFT code", "structure_from": "r²SCANh", "calculation": "the dielectric response", "caution": "Some of these results are doubtful; see the notes after them.", "values": {"static permittivity": 9.22, "electronic permittivity": 7.06}, "minus_measured": {"static permittivity": -0.58, "electronic permittivity": -0.48}, "vCPU_hours": 0.13, "longest_run": "Our DFT code, r²SCANh DFPT Γ-point phonons with their ground state (2 atoms, 6×6×6 k-mesh): 10 s on 16 vCPUs (Intel Xeon)"}], "GW and the Bethe–Salpeter equation": [{"method": "r²SCAN with independent particles and G₀W₀'s gap", "program": "our DFT code", "structure_from": "r²SCAN", "calculation": "an absorption spectrum", "values": {"electronic permittivity": 7.04}, "minus_measured": {"electronic permittivity": -0.5}, "vCPU_hours": 0.31, "longest_run": "Our DFT code, G₀W₀@r²SCAN quasiparticle energies with their ground state (2 atoms, 2×2×2 k-mesh, 1,380 bands, 600 eV screening cutoff): 2.3 min on 4 vCPUs (Intel Xeon)"}]}, "notes_on_the_results": {"notes_on_several_methods": [{"methods": ["LDA", "BLYP", "PBE", "PBEsol", "revPBE", "RPBE", "PBE+D3", "revPBE+D3", "r²SCAN in our DFT code, on the structure from r²SCAN", "r²SCAN+D3"], "note": "The k-mesh may be coarse for the vibrations. It wasn't refined further, since a small error in their forces would change the static permittivity by under 4%."}, {"methods": ["B3LYP", "PBE0", "r²SCAN0", "r²SCANh"], "note": "The field's k-mesh was a little too coarse. So the response is corrected by two thirds of the change that r²SCAN shows from that mesh to a converged one, since HSE06's electronic permittivity changed by about that share in our tests."}]}}